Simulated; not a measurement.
{"formula": "RbCaF3", "space_group": "Pm-3m", "property": "cell", "units": {"volume": "Å³ per atom", "a": "Å"}, "notes": ["The measured volume is a single paper's, mostly at room temperature, and other papers' can differ from it by 1 or 2%.", "A calculated cell leaves out zero-point and thermal expansion, unless its method names them.", "The starting structure is a measured one from the Crystallography Open Database, with 5 atoms in the primitive cell.", "A method without structure_from relaxed the crystal itself. Its time sums all of its runs on this crystal, with any search of magnetic orders. A method with structure_from starts from that ground state, whose runs its time leaves out, and so does one with relaxed_again_from, which then relaxes the crystal by its own method. Runs on elements and free atoms, which many crystals share, are mostly left out too. Machines differ, so like runs' times can differ severalfold. K-points are counted before symmetry."], "measured": [{"quantity": "volume", "value": 17.57, "conditions": "at an unlisted temperature", "source": "Journal of Physics C 14, 1713, 1981; COD 1530112"}, {"quantity": "a", "value": 4.445, "conditions": "at an unlisted temperature", "source": "Journal of Physics C 14, 1713, 1981; COD 1530112"}], "calculated": {"the local density approximation": [{"method": "LDA", "program": "our DFT code", "values": {"volume": 16.44, "a": 4.348}, "minus_measured": {"volume": -1.13, "a": -0.097}, "volume_above_measured_percent": -6.4, "vCPU_hours": 0.018, "longest_run": "Our DFT code, LDA relaxation (5 atoms, 108 k-points, 4 steps): 4 s on 4 vCPUs (Intel Xeon)"}], "GGAs": [{"method": "AM05", "program": "VASP 6.6.1", "values": {"volume": 17.87, "a": 4.471}, "minus_measured": {"volume": 0.3, "a": 0.026}, "volume_above_measured_percent": 1.7}, {"method": "BLYP", "program": "our DFT code", "values": {"volume": 18.83, "a": 4.549}, "minus_measured": {"volume": 1.26, "a": 0.104}, "volume_above_measured_percent": 7.2, "vCPU_hours": 0.019, "longest_run": "Our DFT code, BLYP relaxation (5 atoms, 5×5×5 k-mesh, 5 steps): 4 s on 4 vCPUs (Intel Xeon)"}, {"method": "PBE", "program": "our DFT code", "values": {"volume": 18.4, "a": 4.514}, "minus_measured": {"volume": 0.83, "a": 0.069}, "volume_above_measured_percent": 4.7, "vCPU_hours": 0.02, "longest_run": "Our DFT code, PBE relaxation (5 atoms, 5×5×5 k-mesh, 4 steps): 5 s on 4 vCPUs (Intel Xeon)"}, {"method": "PBEsol", "program": "our DFT code", "values": {"volume": 17.47, "a": 4.437}, "minus_measured": {"volume": -0.1, "a": -0.008}, "volume_above_measured_percent": -0.6, "vCPU_hours": 0.018, "longest_run": "Our DFT code, PBEsol relaxation (5 atoms, 5×5×5 k-mesh, 4 steps): 4 s on 4 vCPUs (Intel Xeon)"}, {"method": "revPBE", "program": "our DFT code", "values": {"volume": 19.34, "a": 4.59}, "minus_measured": {"volume": 1.77, "a": 0.145}, "volume_above_measured_percent": 10.1, "vCPU_hours": 0.018, "longest_run": "Our DFT code, revPBE relaxation (5 atoms, 5×5×5 k-mesh, 5 steps): 4 s on 4 vCPUs (Intel Xeon)"}, {"method": "RPBE", "program": "our DFT code", "values": {"volume": 19.6, "a": 4.61}, "minus_measured": {"volume": 2.03, "a": 0.165}, "volume_above_measured_percent": 11.6, "vCPU_hours": 0.019, "longest_run": "Our DFT code, RPBE single point (5 atoms, 5×5×5 k-mesh, spin-polarised): 4 s on 4 vCPUs (Intel Xeon)"}], "GGAs with dispersion forces": [{"method": "BEEF-vdW", "program": "VASP 6.6.1", "values": {"volume": 18.99, "a": 4.562}, "minus_measured": {"volume": 1.42, "a": 0.117}, "volume_above_measured_percent": 8.1}, {"method": "optB86b-vdW", "program": "VASP 6.6.1", "values": {"volume": 17.69, "a": 4.455}, "minus_measured": {"volume": 0.12, "a": 0.01}, "volume_above_measured_percent": 0.7}, {"method": "optB88-vdW", "program": "VASP 6.6.1", "values": {"volume": 17.7, "a": 4.456}, "minus_measured": {"volume": 0.13, "a": 0.011}, "volume_above_measured_percent": 0.8}, {"method": "PBE+D3", "program": "our DFT code", "values": {"volume": 17.95, "a": 4.477}, "minus_measured": {"volume": 0.38, "a": 0.032}, "volume_above_measured_percent": 2.2, "vCPU_hours": 0.019, "longest_run": "Our DFT code, PBE+D3 relaxation (5 atoms, 5×5×5 k-mesh, 4 steps): 4 s on 4 vCPUs (Intel Xeon)"}, {"method": "rev-vdW-DF2", "program": "VASP 6.6.1", "values": {"volume": 17.76, "a": 4.462}, "minus_measured": {"volume": 0.19, "a": 0.017}, "volume_above_measured_percent": 1.1}, {"method": "revPBE+D3", "program": "our DFT code", "values": {"volume": 18.44, "a": 4.518}, "minus_measured": {"volume": 0.87, "a": 0.073}, "volume_above_measured_percent": 5.0, "vCPU_hours": 0.019, "longest_run": "Our DFT code, revPBE+D3 relaxation (5 atoms, 5×5×5 k-mesh, 4 steps): 4 s on 4 vCPUs (Intel Xeon)"}, {"method": "rVV10", "program": "VASP 6.6.1", "values": {"volume": 17.81, "a": 4.466}, "minus_measured": {"volume": 0.24, "a": 0.021}, "volume_above_measured_percent": 1.4}, {"method": "vdW-DF-cx", "program": "VASP 6.6.1", "values": {"volume": 17.74, "a": 4.46}, "minus_measured": {"volume": 0.17, "a": 0.015}, "volume_above_measured_percent": 1.0}, {"method": "vdW-DF2", "program": "VASP 6.6.1", "values": {"volume": 18.53, "a": 4.525}, "minus_measured": {"volume": 0.96, "a": 0.08}, "volume_above_measured_percent": 5.5}, {"method": "vdW-DF3-opt2", "program": "VASP 6.6.1", "values": {"volume": 17.57, "a": 4.446}, "minus_measured": {"volume": 0.0, "a": 0.001}, "volume_above_measured_percent": 0.0}], "meta-GGAs": [{"method": "LAK", "program": "VASP 6.6.1", "values": {"volume": 17.53, "a": 4.442}, "minus_measured": {"volume": -0.04, "a": -0.003}, "volume_above_measured_percent": -0.2}, {"method": "MS2", "program": "VASP 6.6.1", "values": {"volume": 17.72, "a": 4.458}, "minus_measured": {"volume": 0.15, "a": 0.013}, "volume_above_measured_percent": 0.9}, {"method": "revTPSS", "program": "VASP 6.6.1", "values": {"volume": 18.04, "a": 4.485}, "minus_measured": {"volume": 0.47, "a": 0.04}, "volume_above_measured_percent": 2.7}, {"method": "r²SCAN", "program": "our DFT code", "values": {"volume": 17.62, "a": 4.45}, "minus_measured": {"volume": 0.05, "a": 0.005}, "volume_above_measured_percent": 0.3, "vCPU_hours": 0.027, "longest_run": "Our DFT code, r²SCAN single point (5 atoms, 5×5×5 k-mesh, spin-polarised): 5 s on 4 vCPUs (AMD EPYC)"}, {"method": "r²SCAN", "program": "VASP 6.6.1", "values": {"volume": 17.59, "a": 4.447}, "minus_measured": {"volume": 0.02, "a": 0.002}, "volume_above_measured_percent": 0.1}, {"method": "r²SCAN+D3", "program": "our DFT code", "values": {"volume": 17.41, "a": 4.432}, "minus_measured": {"volume": -0.16, "a": -0.013}, "volume_above_measured_percent": -0.9, "vCPU_hours": 0.02, "longest_run": "Our DFT code, r²SCAN+D3 relaxation (5 atoms, 5×5×5 k-mesh, 4 steps): 4 s on 4 vCPUs (Intel Xeon)"}, {"method": "r²SCAN+D4", "program": "our DFT code", "values": {"volume": 17.53, "a": 4.442}, "minus_measured": {"volume": -0.04, "a": -0.003}, "volume_above_measured_percent": -0.2, "vCPU_hours": 0.022, "longest_run": "Our DFT code, r²SCAN+D4 single point (5 atoms, 5×5×5 k-mesh, spin-polarised): 5 s on 4 vCPUs (Intel Xeon)"}, {"method": "r²SCAN+rVV10", "program": "our DFT code", "values": {"volume": 17.34, "a": 4.426}, "minus_measured": {"volume": -0.23, "a": -0.019}, "volume_above_measured_percent": -1.3, "vCPU_hours": 0.021, "longest_run": "Our DFT code, r²SCAN+rVV10 relaxation (5 atoms, 5×5×5 k-mesh, 4 steps): 5 s on 4 vCPUs (Intel Xeon)"}], "hybrid functionals": [{"method": "B3LYP", "program": "our DFT code", "values": {"volume": 18.31, "a": 4.507}, "minus_measured": {"volume": 0.74, "a": 0.062}, "volume_above_measured_percent": 4.2, "vCPU_hours": 0.089, "longest_run": "Our DFT code, B3LYP relaxation (5 atoms, 32 k-points, 5 steps): 8 s on 16 vCPUs (Intel Xeon)"}, {"method": "HSE06", "program": "our DFT code", "values": {"volume": 17.98, "a": 4.48}, "minus_measured": {"volume": 0.41, "a": 0.035}, "volume_above_measured_percent": 2.4, "vCPU_hours": 0.084, "longest_run": "Our DFT code, HSE06 relaxation (5 atoms, 32 k-points, 5 steps): 7 s on 16 vCPUs (Intel Xeon)"}, {"method": "HSE06+D3", "program": "our DFT code", "values": {"volume": 17.34, "a": 4.426}, "minus_measured": {"volume": -0.23, "a": -0.019}, "volume_above_measured_percent": -1.3, "vCPU_hours": 0.067, "longest_run": "Our DFT code, r²SCAN+rVV10 relaxation (5 atoms, 5×5×5 k-mesh, 4 steps): 5 s on 4 vCPUs (Intel Xeon)"}, {"method": "HSEsol", "program": "our DFT code", "values": {"volume": 17.28, "a": 4.421}, "minus_measured": {"volume": -0.29, "a": -0.024}, "volume_above_measured_percent": -1.6, "vCPU_hours": 0.081, "longest_run": "Our DFT code, HSEsol relaxation (5 atoms, 32 k-points, 4 steps): 7 s on 16 vCPUs (AMD EPYC)"}, {"method": "PBE0", "program": "our DFT code", "values": {"volume": 17.94, "a": 4.476}, "minus_measured": {"volume": 0.37, "a": 0.031}, "volume_above_measured_percent": 2.1, "vCPU_hours": 0.13, "longest_run": "Our DFT code, PBE0 single point (5 atoms, 54 k-points): 12 s on 16 vCPUs (Intel Xeon)"}, {"method": "r²SCAN0", "program": "our DFT code", "values": {"volume": 17.44, "a": 4.434}, "minus_measured": {"volume": -0.13, "a": -0.011}, "volume_above_measured_percent": -0.7, "vCPU_hours": 0.12, "longest_run": "Our DFT code, r²SCAN0 relaxation (5 atoms, 32 k-points, 4 steps): 16 s on 16 vCPUs (Intel Xeon)"}, {"method": "r²SCANh", "program": "our DFT code", "values": {"volume": 17.55, "a": 4.444}, "minus_measured": {"volume": -0.02, "a": -0.001}, "volume_above_measured_percent": -0.1, "vCPU_hours": 0.092, "longest_run": "Our DFT code, r²SCANh relaxation (5 atoms, 32 k-points, 4 steps): 9 s on 16 vCPUs (AMD EPYC)"}], "quantum Monte Carlo and coupled clusters": [{"method": "AFQMC", "program": "Our DFT code; VASP 6.6.1", "structure_from": "r²SCAN", "calculation": "AFQMC on the volume", "qualified_as": {"volume": "in a supercell of 5 atoms, carried to the infinite crystal by the RPA"}, "uncertainty_of_the_calculation": {"volume": 0.27}, "notes": ["Our DFT code calculated the energy by auxiliary-field quantum Monte Carlo (AFQMC) at 15.94, 17.62 and 19.47 Å³ per atom, in a supercell of 5 atoms at one k-point, with a basis made from PBEsol's orbitals. VASP carried it to the infinite crystal by the random-phase approximation (RPA) on Hartree–Fock orbitals."], "values": {"volume": 17.66}, "minus_measured": {"volume": 0.09}}]}, "without_a_value": [{"methods": ["SCAN in VASP"], "why": "Our set-up doesn't run it."}, {"methods": ["OFR2 in VASP"], "why": "Our set-up doesn't run it."}]}